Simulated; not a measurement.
{"formula": "CoSb2O6", "space_group": "P4_2/mnm", "property": "magnetic order and moments", "units": {"spin moment of Co": "μB"}, "notes": ["A real order can be non-collinear, or repeat over a longer distance than any of the few arrangements that are calculated.", "An ordered moment that is measured by neutrons includes the orbital part, and in an antiferromagnet is lowered by zero-point fluctuations of the spins, while a calculated one is the spin within a sphere.", "An atom's calculated moment is the spin within a sphere whose radius is about 0.4 of its shortest bond. That isn't what is measured: in an ionic crystal it leaves out part of the ion's spin, a tenth in one test. So no difference from a measured moment is worked out.", "A calculated order is given here only by its sort, so an antiferromagnetic one may have another pattern than the measured one.", "The measured volume is a single paper's, mostly at room temperature, and other papers' can differ from it by 1 or 2%.", "A hybrid's magnetic order is among a few collinear orders from r²SCAN's search.", "A ground state's spin moment of Co is of the spin within an atomic sphere.", "A ground state's magnetic order is among collinear orders.", "The starting structure is a measured one from the Crystallography Open Database, with 18 atoms in the primitive cell.", "The ground states with a U are in r²SCAN+U (U = 2.3 eV on Co) and PBE+U (U = 3.32 eV on Co).", "Each ground state has the lowest of a few collinear magnetic orders, which needn't be the real crystal's.", "A method without structure_from relaxed the crystal itself. Its time sums all of its runs on this crystal, with any search of magnetic orders. A method with structure_from starts from that ground state, whose runs its time leaves out, and so does one with relaxed_again_from, which then relaxes the crystal by its own method. Runs on elements and free atoms, which many crystals share, are mostly left out too. Machines differ, so like runs' times can differ severalfold. K-points are counted before symmetry."], "notes_on_several_methods": [{"methods": ["LDA", "AM05", "BLYP", "PBE", "PBEsol", "revPBE", "RPBE", "BEEF-vdW", "optB86b-vdW", "optB88-vdW", "PBE+D3", "rev-vdW-DF2", "revPBE+D3", "rVV10", "vdW-DF-cx", "vdW-DF2", "vdW-DF3-opt2", "revTPSS", "r²SCAN in VASP 6.6.1"], "note": "The ground state's runs didn't search the filling of the open d or f shell, so a state of lower energy, perhaps with a gap, may have been missed."}], "measured": [{"quantity": "magnetic order", "value": "antiferromagnetic", "conditions": "at low temperature", "source": "quoted by Rebello et al., arXiv:1306.3961, 2013"}, {"quantity": "ordered moment of Co", "value": 3.3, "conditions": "give or take 0.2, extrapolated to 0 K, by neutron diffraction", "source": "Reimers et al., Journal of Solid State Chemistry, 1989"}], "calculated": {"the local density approximation": [{"method": "LDA", "program": "our DFT code", "caution": "Some of these results are doubtful; see the notes after them.", "values": {"magnetic order": "antiferromagnetic", "spin moment of Co": 2.39}, "volume_above_measured_percent": -1.4, "vCPU_hours": 2.0, "longest_run": "Our DFT code, LDA single point with band energies (36 atoms, 224 k-points, bands at 130 k-points, spin-polarised): 1.9 min on 16 vCPUs (AMD EPYC)", "notes_on_the_results": {"notes": ["By our own fit to the orders' energies, the couplings compete. So a non-collinear order, which this search leaves out, may be lower."]}}], "GGAs": [{"method": "AM05", "program": "VASP 6.6.1", "qualified_as": {"magnetic order": "undecided"}, "values": {"magnetic order": "antiferromagnetic", "spin moment of Co": 2.47}, "volume_above_measured_percent": 2.1}, {"method": "BLYP", "program": "our DFT code", "values": {"magnetic order": "antiferromagnetic", "spin moment of Co": 2.5}, "volume_above_measured_percent": 8.8, "vCPU_hours": 3.8, "longest_run": "Our DFT code, BLYP single point with band energies (36 atoms, 216 k-points, bands at 122 k-points, spin-polarised): 5.7 min on 16 vCPUs (AMD EPYC)"}, {"method": "PBE", "program": "our DFT code", "values": {"magnetic order": "antiferromagnetic", "spin moment of Co": 2.49}, "volume_above_measured_percent": 5.3, "vCPU_hours": 2.8, "longest_run": "Our DFT code, PBE single point with band energies (36 atoms, 216 k-points, bands at 129 k-points, spin-polarised): 3.8 min on 16 vCPUs (Intel Xeon)"}, {"method": "PBEsol", "program": "our DFT code", "values": {"magnetic order": "antiferromagnetic", "spin moment of Co": 2.45}, "volume_above_measured_percent": 1.6, "vCPU_hours": 4.3, "longest_run": "Our DFT code, PBEsol single point with band energies (36 atoms, 256 k-points, bands at 129 k-points, spin-polarised): 6.0 min on 16 vCPUs (Intel Xeon)"}, {"method": "revPBE", "program": "our DFT code", "values": {"magnetic order": "antiferromagnetic", "spin moment of Co": 2.52}, "volume_above_measured_percent": 7.4, "vCPU_hours": 3.5, "longest_run": "Our DFT code, revPBE single point with band energies (36 atoms, 216 k-points, bands at 129 k-points, spin-polarised): 4.8 min on 16 vCPUs (Intel Xeon)"}, {"method": "RPBE", "program": "our DFT code", "values": {"magnetic order": "antiferromagnetic", "spin moment of Co": 2.52}, "volume_above_measured_percent": 8.2, "vCPU_hours": 3.1, "longest_run": "Our DFT code, RPBE single point with band energies (36 atoms, 216 k-points, bands at 120 k-points, spin-polarised): 3.1 min on 16 vCPUs (Intel Xeon)"}], "GGAs with dispersion forces": [{"method": "BEEF-vdW", "program": "VASP 6.6.1", "qualified_as": {"magnetic order": "undecided"}, "values": {"magnetic order": "antiferromagnetic", "spin moment of Co": 2.54}, "volume_above_measured_percent": 6.5}, {"method": "optB86b-vdW", "program": "VASP 6.6.1", "values": {"magnetic order": "antiferromagnetic", "spin moment of Co": 2.48}, "volume_above_measured_percent": 3.4}, {"method": "optB88-vdW", "program": "VASP 6.6.1", "values": {"magnetic order": "antiferromagnetic", "spin moment of Co": 2.48}, "volume_above_measured_percent": 4.4}, {"method": "PBE+D3", "program": "our DFT code", "caution": "Some of these results are doubtful; see the notes after them.", "values": {"magnetic order": "antiferromagnetic", "spin moment of Co": 2.48}, "volume_above_measured_percent": 4.3, "vCPU_hours": 2.8, "longest_run": "Our DFT code, PBE+D3 single point with band energies (36 atoms, 216 k-points, bands at 129 k-points, spin-polarised): 3.3 min on 16 vCPUs (Intel Xeon)", "notes_on_the_results": {"notes": ["D3's coefficients change steeply with this crystal's size, which may have given it a false cell, energy, modulus or magnetic order."]}}, {"method": "rev-vdW-DF2", "program": "VASP 6.6.1", "values": {"magnetic order": "antiferromagnetic", "spin moment of Co": 2.48}, "volume_above_measured_percent": 3.7}, {"method": "revPBE+D3", "program": "our DFT code", "caution": "Some of these results are doubtful; see the notes after them.", "values": {"magnetic order": "antiferromagnetic", "spin moment of Co": 2.49}, "volume_above_measured_percent": 4.1, "vCPU_hours": 3.5, "longest_run": "Our DFT code, revPBE+D3 single point with band energies (36 atoms, 216 k-points, bands at 129 k-points, spin-polarised): 2.9 min on 16 vCPUs (Intel Xeon)", "notes_on_the_results": {"notes": ["D3's coefficients change steeply with this crystal's size, which may have given it a false cell, energy, modulus or magnetic order."]}}, {"method": "rVV10", "program": "VASP 6.6.1", "values": {"magnetic order": "antiferromagnetic", "spin moment of Co": 2.47}, "volume_above_measured_percent": 6.9}, {"method": "vdW-DF-cx", "program": "VASP 6.6.1", "values": {"magnetic order": "antiferromagnetic", "spin moment of Co": 2.47}, "volume_above_measured_percent": 2.4}, {"method": "vdW-DF2", "program": "VASP 6.6.1", "values": {"magnetic order": "antiferromagnetic", "spin moment of Co": 2.49}, "volume_above_measured_percent": 11.2}, {"method": "vdW-DF3-opt2", "program": "VASP 6.6.1", "values": {"magnetic order": "antiferromagnetic", "spin moment of Co": 2.47}, "volume_above_measured_percent": 3.2}], "meta-GGAs": [{"method": "LAK", "program": "VASP 6.6.1", "qualified_as": {"magnetic order": "undecided"}, "values": {"magnetic order": "antiferromagnetic", "spin moment of Co": 2.62}, "volume_above_measured_percent": 3.8}, {"method": "MS2", "program": "VASP 6.6.1", "values": {"magnetic order": "antiferromagnetic", "spin moment of Co": 2.52}, "volume_above_measured_percent": 2.3}, {"method": "revTPSS", "program": "VASP 6.6.1", "qualified_as": {"magnetic order": "undecided"}, "values": {"magnetic order": "ferromagnetic", "spin moment of Co": 2.53}, "volume_above_measured_percent": 4.2}, {"method": "r²SCAN", "program": "our DFT code", "values": {"magnetic order": "antiferromagnetic", "spin moment of Co": 2.56}, "volume_above_measured_percent": 1.1, "vCPU_hours": 2.1, "longest_run": "Our DFT code, r²SCAN single point with band energies (36 atoms, 216 k-points, bands at 61 k-points, spin-polarised): 3.9 min on 16 vCPUs (Intel Xeon)"}, {"method": "r²SCAN", "program": "VASP 6.6.1", "qualified_as": {"magnetic order": "undecided"}, "values": {"magnetic order": "antiferromagnetic", "spin moment of Co": 2.57}, "volume_above_measured_percent": 1.4}, {"method": "r²SCAN+D3", "program": "our DFT code", "values": {"magnetic order": "antiferromagnetic", "spin moment of Co": 2.56}, "volume_above_measured_percent": 0.3, "vCPU_hours": 2.2, "longest_run": "Our DFT code, r²SCAN+D3 single point (36 atoms, 216 k-points, spin-polarised): 2.4 min on 16 vCPUs (Intel Xeon)"}, {"method": "r²SCAN+D4", "program": "our DFT code", "values": {"magnetic order": "antiferromagnetic", "spin moment of Co": 2.56}, "volume_above_measured_percent": 0.4, "vCPU_hours": 2.4, "longest_run": "Our DFT code, r²SCAN+D4 single point with band energies (36 atoms, 216 k-points, bands at 61 k-points, spin-polarised): 3.5 min on 16 vCPUs (Intel Xeon)"}, {"method": "r²SCAN+rVV10", "program": "our DFT code", "values": {"magnetic order": "antiferromagnetic", "spin moment of Co": 2.56}, "volume_above_measured_percent": 0.3, "vCPU_hours": 2.9, "longest_run": "Our DFT code, r²SCAN+rVV10 single point with band energies (36 atoms, 216 k-points, bands at 61 k-points, spin-polarised): 3.5 min on 16 vCPUs (Intel Xeon)"}], "functionals with a Hubbard U": [{"method": "PBE+U", "program": "our DFT code", "values": {"magnetic order": "antiferromagnetic", "spin moment of Co": 2.58}, "volume_above_measured_percent": 5.7, "vCPU_hours": 1.8, "longest_run": "Our DFT code, PBE+U single point with band energies (36 atoms, 96 k-points, bands at 61 k-points, spin-polarised): 2.9 min on 16 vCPUs (Intel Xeon)"}, {"method": "r²SCAN+U", "program": "our DFT code", "values": {"magnetic order": "antiferromagnetic", "spin moment of Co": 2.61}, "volume_above_measured_percent": 1.5, "vCPU_hours": 1.4, "longest_run": "Our DFT code, r²SCAN+U single point with band energies (36 atoms, 96 k-points, bands at 52 k-points, spin-polarised): 90 s on 16 vCPUs (AMD EPYC)"}], "hybrid functionals": [{"method": "B3LYP", "program": "our DFT code", "values": {"magnetic order": "antiferromagnetic", "spin moment of Co": 2.61}, "volume_above_measured_percent": 3.7, "vCPU_hours": 18, "longest_run": "Our DFT code, B3LYP single point (36 atoms, 32 k-points, spin-polarised): 5.0 min on 32 vCPUs (AMD EPYC)"}, {"method": "HSE06", "program": "our DFT code", "values": {"magnetic order": "antiferromagnetic", "spin moment of Co": 2.63}, "volume_above_measured_percent": 0.8, "vCPU_hours": 20, "longest_run": "Our DFT code, HSE06 relaxation (18 atoms, 64 k-points, spin-polarised, 5 steps): 5.1 min on 16 vCPUs (AMD EPYC)"}, {"method": "HSE06+D3", "program": "our DFT code", "caution": "Some of these results are doubtful; see the notes after them.", "values": {"magnetic order": "antiferromagnetic", "spin moment of Co": 2.62}, "volume_above_measured_percent": -1.1, "vCPU_hours": 22, "longest_run": "Our DFT code, HSE06+D3 single point (36 atoms, 32 k-points, spin-polarised): 10 min on 32 vCPUs (Intel Xeon)", "notes_on_the_results": {"notes": ["D3's coefficients change steeply with this crystal's size, which may have given it a false cell, energy, modulus or magnetic order."]}}, {"method": "HSEsol", "program": "our DFT code", "values": {"magnetic order": "antiferromagnetic", "spin moment of Co": 2.61}, "volume_above_measured_percent": -1.6, "vCPU_hours": 94, "longest_run": "Our DFT code, HSEsol relaxation (36 atoms, 32 k-points, spin-polarised, 6 steps): 79 min on 32 vCPUs (Intel Xeon)"}, {"method": "PBE0", "program": "our DFT code", "values": {"magnetic order": "antiferromagnetic", "spin moment of Co": 2.63}, "volume_above_measured_percent": 0.7, "vCPU_hours": 27, "longest_run": "Our DFT code, PBE0 single point (36 atoms, 32 k-points, spin-polarised): 17 min on 32 vCPUs (Intel Xeon)"}, {"method": "r²SCAN0", "program": "our DFT code", "values": {"magnetic order": "antiferromagnetic", "spin moment of Co": 2.66}, "volume_above_measured_percent": -1.2, "vCPU_hours": 25, "longest_run": "Our DFT code, r²SCAN0 single point (36 atoms, 32 k-points, spin-polarised): 11 min on 32 vCPUs (Intel Xeon)"}, {"method": "r²SCANh", "program": "our DFT code", "values": {"magnetic order": "antiferromagnetic", "spin moment of Co": 2.61}, "volume_above_measured_percent": 0.1, "vCPU_hours": 17, "longest_run": "Our DFT code, r²SCANh single point (36 atoms, 32 k-points, spin-polarised): 5.5 min on 32 vCPUs (AMD EPYC)"}]}, "without_a_value": [{"methods": ["SCAN in VASP"], "why": "Our set-up doesn't run it."}, {"methods": ["OFR2 in VASP"], "why": "Our set-up doesn't run it."}]}